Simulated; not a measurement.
{"formula": "NaV2O5", "space_group": "Pmmn", "property": "cell", "units": {"volume": "Å³ per atom", "a": "Å", "b": "Å", "c": "Å"}, "notes": ["The measured volume is a single paper's, mostly at room temperature, and other papers' can differ from it by 1 or 2%.", "A calculated cell leaves out zero-point and thermal expansion, unless its method names them.", "The starting structure is a measured one from the Crystallography Open Database, with 16 atoms in the primitive cell.", "The ground states with a U are in r²SCAN+U (U = 1 eV on V) and PBE+U (U = 2.4 eV on V).", "Each ground state has the lowest of a few collinear magnetic orders, which needn't be the real crystal's.", "A method without structure_from relaxed the crystal itself. Its time sums all of its runs on this crystal, with any search of magnetic orders. A method with structure_from starts from that ground state, whose runs its time leaves out, and so does one with relaxed_again_from, which then relaxes the crystal by its own method. Runs on elements and free atoms, which many crystals share, are mostly left out too. Machines differ, so like runs' times can differ severalfold. K-points are counted before symmetry."], "measured": [{"quantity": "volume", "value": 12.25, "conditions": "at 295 K", "source": "Meetsma et al., Acta Crystallographica C, 1998; COD 2007864"}, {"quantity": "a", "value": 3.61, "conditions": "at 295 K", "source": "Meetsma et al., Acta Crystallographica C, 1998; COD 2007864"}, {"quantity": "b", "value": 11.311, "conditions": "at 295 K", "source": "Meetsma et al., Acta Crystallographica C, 1998; COD 2007864"}, {"quantity": "c", "value": 4.8, "conditions": "at 295 K", "source": "Meetsma et al., Acta Crystallographica C, 1998; COD 2007864"}], "calculated": {"the local density approximation": [{"method": "LDA", "program": "dft", "values": {"volume": 11.18, "a": 3.557, "b": 11.12, "c": 4.522}, "minus_measured": {"volume": -1.07, "a": -0.053, "b": -0.191, "c": -0.278}, "volume_above_measured_percent": -8.8, "magnetic_order": "none", "vCPU_hours": 1.4, "longest_run": "LDA relaxation (16 atoms, 216 k-points, spin-polarised, 9 steps): 2.3 min on 16 vCPUs (AMD EPYC)"}], "GGAs": [{"method": "BLYP", "program": "dft", "values": {"volume": 13.52, "a": 3.617, "b": 11.495, "c": 5.202}, "minus_measured": {"volume": 1.27, "a": 0.007, "b": 0.184, "c": 0.402}, "volume_above_measured_percent": 10.3, "magnetic_order": "antiferromagnetic", "vCPU_hours": 3.1, "longest_run": "BLYP relaxation (32 atoms, 48 k-points, spin-polarised, 5 steps): 1.9 min on 16 vCPUs (AMD EPYC)"}, {"method": "PBE", "program": "dft", "values": {"volume": 13.02, "a": 3.598, "b": 11.37, "c": 5.092}, "minus_measured": {"volume": 0.77, "a": -0.012, "b": 0.059, "c": 0.292}, "volume_above_measured_percent": 6.3, "magnetic_order": "antiferromagnetic", "vCPU_hours": 1.6, "longest_run": "PBE single point (16 atoms, 64 k-points, spin-polarised, light settings): 1.9 min on 4 vCPUs (AMD EPYC)"}, {"method": "PBEsol", "program": "dft", "values": {"volume": 12.19, "a": 3.576, "b": 11.233, "c": 4.857}, "minus_measured": {"volume": -0.06, "a": -0.034, "b": -0.078, "c": 0.057}, "volume_above_measured_percent": -0.5, "magnetic_order": "antiferromagnetic", "vCPU_hours": 2.4, "longest_run": "PBEsol single point with band energies (32 atoms, 108 k-points, bands at 126 k-points, spin-polarised): 83 s on 16 vCPUs (Intel Xeon)"}, {"method": "revPBE", "program": "dft", "values": {"volume": 13.76, "a": 3.62, "b": 11.454, "c": 5.311}, "minus_measured": {"volume": 1.51, "a": 0.01, "b": 0.143, "c": 0.511}, "volume_above_measured_percent": 12.3, "magnetic_order": "antiferromagnetic", "vCPU_hours": 2.7, "longest_run": "revPBE relaxation (16 atoms, 100 k-points, spin-polarised, 11 steps): 1.9 min on 16 vCPUs (AMD EPYC)"}, {"method": "RPBE", "program": "dft", "values": {"volume": 13.88, "a": 3.626, "b": 11.478, "c": 5.337}, "minus_measured": {"volume": 1.63, "a": 0.016, "b": 0.167, "c": 0.537}, "volume_above_measured_percent": 13.3, "magnetic_order": "antiferromagnetic", "vCPU_hours": 2.3, "longest_run": "RPBE single point (32 atoms, 32 k-points, spin-polarised, light settings): 97 s on 16 vCPUs (AMD EPYC)"}], "GGAs with dispersion forces": [{"method": "PBE+D3", "program": "dft", "values": {"volume": 12.14, "a": 3.597, "b": 11.276, "c": 4.79}, "minus_measured": {"volume": -0.11, "a": -0.013, "b": -0.035, "c": -0.01}, "volume_above_measured_percent": -0.9, "magnetic_order": "antiferromagnetic", "vCPU_hours": 2.5, "longest_run": "PBE+D3 single point with band energies (32 atoms, 96 k-points, bands at 125 k-points, spin-polarised): 1.9 min on 16 vCPUs (Intel Xeon)"}, {"method": "revPBE+D3", "program": "dft", "values": {"volume": 12.04, "a": 3.611, "b": 11.27, "c": 4.735}, "minus_measured": {"volume": -0.21, "a": 0.001, "b": -0.041, "c": -0.065}, "volume_above_measured_percent": -1.7, "magnetic_order": "antiferromagnetic", "vCPU_hours": 2.4, "longest_run": "revPBE+D3 single point (16 atoms, 72 k-points, spin-polarised, light settings): 2.2 min on 4 vCPUs (AMD EPYC)"}], "meta-GGAs": [{"method": "r²SCAN", "program": "dft", "values": {"volume": 12.13, "a": 3.587, "b": 11.25, "c": 4.81}, "minus_measured": {"volume": -0.12, "a": -0.023, "b": -0.061, "c": 0.01}, "volume_above_measured_percent": -1.0, "magnetic_order": "antiferromagnetic", "vCPU_hours": 2.6, "longest_run": "r²SCAN single point with band energies (32 atoms, 108 k-points, bands at 125 k-points, spin-polarised): 2.3 min on 16 vCPUs (Intel Xeon)"}, {"method": "r²SCAN+D3", "program": "dft", "values": {"volume": 11.77, "a": 3.587, "b": 11.219, "c": 4.677}, "minus_measured": {"volume": -0.48, "a": -0.023, "b": -0.092, "c": -0.123}, "volume_above_measured_percent": -4.0, "magnetic_order": "antiferromagnetic", "vCPU_hours": 2.5, "longest_run": "r²SCAN+D3 single point (16 atoms, 72 k-points, spin-polarised, light settings): 1.9 min on 4 vCPUs (AMD EPYC)"}, {"method": "r²SCAN+D4", "program": "dft", "values": {"volume": 11.9, "a": 3.587, "b": 11.227, "c": 4.726}, "minus_measured": {"volume": -0.35, "a": -0.023, "b": -0.084, "c": -0.074}, "volume_above_measured_percent": -2.9, "magnetic_order": "antiferromagnetic", "vCPU_hours": 2.8, "longest_run": "r²SCAN+D4 single point (16 atoms, 72 k-points, spin-polarised, light settings): 2.4 min on 4 vCPUs (AMD EPYC)"}, {"method": "r²SCAN+rVV10", "program": "dft", "values": {"volume": 11.75, "a": 3.59, "b": 11.222, "c": 4.666}, "minus_measured": {"volume": -0.5, "a": -0.02, "b": -0.089, "c": -0.134}, "volume_above_measured_percent": -4.1, "magnetic_order": "antiferromagnetic", "vCPU_hours": 2.6, "longest_run": "r²SCAN+rVV10 single point (16 atoms, 72 k-points, spin-polarised, light settings): 2.2 min on 16 vCPUs (AMD EPYC)"}], "functionals with a Hubbard U": [{"method": "PBE+U", "program": "dft", "values": {"volume": 13.11, "a": 3.61, "b": 11.4, "c": 5.099}, "minus_measured": {"volume": 0.86, "a": 0.0, "b": 0.089, "c": 0.299}, "volume_above_measured_percent": 7.0, "magnetic_order": "antiferromagnetic", "vCPU_hours": 1.7, "longest_run": "PBE+U single point (16 atoms, 64 k-points, spin-polarised, light settings): 2.5 min on 4 vCPUs (AMD EPYC)"}, {"method": "r²SCAN+U", "program": "dft", "values": {"volume": 12.16, "a": 3.592, "b": 11.261, "c": 4.811}, "minus_measured": {"volume": -0.09, "a": -0.018, "b": -0.05, "c": 0.011}, "volume_above_measured_percent": -0.7, "magnetic_order": "antiferromagnetic", "vCPU_hours": 2.6, "longest_run": "r²SCAN+U single point with band energies (32 atoms, 108 k-points, bands at 125 k-points, spin-polarised): 2.3 min on 16 vCPUs (Intel Xeon)"}], "hybrid functionals": [{"method": "B3LYP", "program": "dft", "values": {"volume": 12.93, "a": 3.599, "b": 11.322, "c": 5.078}, "minus_measured": {"volume": 0.68, "a": -0.011, "b": 0.011, "c": 0.278}, "volume_above_measured_percent": 5.6, "magnetic_order": "antiferromagnetic", "vCPU_hours": 24, "longest_run": "B3LYP relaxation (32 atoms, 18 k-points, spin-polarised, 6 steps): 48 min on 16 vCPUs (AMD EPYC)"}, {"method": "HSE06", "program": "dft", "values": {"volume": 12.55, "a": 3.579, "b": 11.216, "c": 5}, "minus_measured": {"volume": 0.3, "a": -0.031, "b": -0.095, "c": 0.2}, "volume_above_measured_percent": 2.4, "magnetic_order": "antiferromagnetic", "vCPU_hours": 22, "longest_run": "HSE06 relaxation (32 atoms, 18 k-points, spin-polarised, 6 steps): 29 min on 16 vCPUs (AMD EPYC)"}, {"method": "HSE06+D3", "program": "dft", "values": {"volume": 11.61, "a": 3.574, "b": 11.137, "c": 4.667}, "minus_measured": {"volume": -0.64, "a": -0.036, "b": -0.174, "c": -0.133}, "volume_above_measured_percent": -5.2, "magnetic_order": "antiferromagnetic", "vCPU_hours": 25, "longest_run": "HSE06+D3 relaxation (32 atoms, 32 k-points, spin-polarised, 5 steps): 19 min on 32 vCPUs (Intel Xeon)"}, {"method": "HSEsol", "program": "dft", "values": {"volume": 11.97, "a": 3.561, "b": 11.136, "c": 4.829}, "minus_measured": {"volume": -0.28, "a": -0.049, "b": -0.175, "c": 0.029}, "volume_above_measured_percent": -2.3, "magnetic_order": "antiferromagnetic", "vCPU_hours": 16, "longest_run": "HSEsol relaxation (32 atoms, 18 k-points, spin-polarised, 5 steps): 21 min on 16 vCPUs (Intel Xeon)"}, {"method": "PBE0", "program": "dft", "values": {"volume": 12.53, "a": 3.58, "b": 11.213, "c": 4.993}, "minus_measured": {"volume": 0.28, "a": -0.03, "b": -0.098, "c": 0.193}, "volume_above_measured_percent": 2.3, "magnetic_order": "antiferromagnetic", "vCPU_hours": 19, "longest_run": "PBE0 relaxation (32 atoms, 18 k-points, spin-polarised, 6 steps): 30 min on 16 vCPUs (Intel Xeon)"}, {"method": "r²SCAN0", "program": "dft", "values": {"volume": 11.95, "a": 3.573, "b": 11.16, "c": 4.797}, "minus_measured": {"volume": -0.3, "a": -0.037, "b": -0.151, "c": -0.003}, "volume_above_measured_percent": -2.4, "magnetic_order": "antiferromagnetic", "vCPU_hours": 17, "longest_run": "r²SCAN0 relaxation (32 atoms, 18 k-points, spin-polarised, 5 steps): 24 min on 16 vCPUs (Intel Xeon)"}, {"method": "r²SCANh", "program": "dft", "values": {"volume": 12.05, "a": 3.58, "b": 11.214, "c": 4.804}, "minus_measured": {"volume": -0.2, "a": -0.03, "b": -0.097, "c": 0.004}, "volume_above_measured_percent": -1.6, "magnetic_order": "antiferromagnetic", "vCPU_hours": 16, "longest_run": "r²SCANh relaxation (32 atoms, 18 k-points, spin-polarised, 4 steps): 14 min on 16 vCPUs (AMD EPYC)"}]}}